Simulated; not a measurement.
{"formula": "RbBr", "space_group": "Fm-3m", "property": "permittivity and refractive index", "units": {}, "notes": ["A static permittivity can change greatly with temperature where a phonon is soft.", "An index that is measured with visible or near-infrared light lies above its long-wavelength limit, and the more so the nearer the light is to the gap.", "The starting structure is a measured one from the Crystallography Open Database, with 2 atoms in the primitive cell.", "A method without structure_from relaxed the crystal itself. Its time sums all of its runs on this crystal, with any search of magnetic orders. A method with structure_from starts from that ground state, whose runs its time leaves out, and so does one with relaxed_again_from, which then relaxes the crystal by its own method. Runs on elements and free atoms, which many crystals share, are mostly left out too. Machines differ, so like runs' times can differ severalfold. K-points are counted before symmetry."], "measured": [{"quantity": "static permittivity", "value": 4.51, "conditions": "at 4.2 K", "source": "quoted by Li, Journal of Physical and Chemical Reference Data, 1976"}, {"quantity": "electronic permittivity", "value": 2.34, "source": "quoted by Onishi and Fu, arXiv:2406.06783, 2024"}, {"quantity": "refractive index", "value": 1.553, "conditions": "on a powder", "source": "Swanson et al., NBS Circular 539, 1957"}], "calculated": {"the local density approximation": [{"method": "LDA", "program": "our DFT code", "structure_from": "LDA", "calculation": "the dielectric response", "qualified_as": {"refractive index": "of the electrons alone, at long wavelengths; where the measurement's wavelength isn't given"}, "values": {"static permittivity": 4.85, "electronic permittivity": 2.73, "refractive index": 1.65}, "minus_measured": {"static permittivity": 0.34, "electronic permittivity": 0.39}, "vCPU_hours": 0.018, "longest_run": "Our DFT code, LDA DFPT Γ-point phonons, permittivity and Born charges with their ground state (2 atoms, 5×5×5 k-mesh, 6×6×6 k-mesh for the field's response in a reduced basis): 16 s on 4 vCPUs (Intel Xeon)"}], "GGAs": [{"method": "BLYP", "program": "our DFT code", "structure_from": "BLYP", "calculation": "the dielectric response", "qualified_as": {"refractive index": "of the electrons alone, at long wavelengths; where the measurement's wavelength isn't given"}, "values": {"static permittivity": 5.99, "electronic permittivity": 2.38, "refractive index": 1.54}, "minus_measured": {"static permittivity": 1.48, "electronic permittivity": 0.04}, "vCPU_hours": 0.012, "longest_run": "Our DFT code, BLYP DFPT Γ-point phonons, permittivity and Born charges with their ground state (2 atoms, 5×5×5 k-mesh, 6×6×6 k-mesh for the field's response in a reduced basis): 11 s on 4 vCPUs (Intel Xeon)"}, {"method": "PBE", "program": "our DFT code", "structure_from": "PBE", "calculation": "the dielectric response", "qualified_as": {"refractive index": "of the electrons alone, at long wavelengths; where the measurement's wavelength isn't given"}, "values": {"static permittivity": 5.69, "electronic permittivity": 2.46, "refractive index": 1.57}, "minus_measured": {"static permittivity": 1.18, "electronic permittivity": 0.12}, "vCPU_hours": 0.019, "longest_run": "Our DFT code, PBE DFPT Γ-point phonons, permittivity and Born charges with their ground state (2 atoms, 5×5×5 k-mesh, 6×6×6 k-mesh for the field's response in a reduced basis): 17 s on 4 vCPUs (Intel Xeon)"}, {"method": "PBEsol", "program": "our DFT code", "structure_from": "PBEsol", "calculation": "the dielectric response", "qualified_as": {"refractive index": "of the electrons alone, at long wavelengths; where the measurement's wavelength isn't given"}, "values": {"static permittivity": 5.32, "electronic permittivity": 2.59, "refractive index": 1.61}, "minus_measured": {"static permittivity": 0.81, "electronic permittivity": 0.25}, "vCPU_hours": 0.0067, "longest_run": "Our DFT code, PBEsol DFPT Γ-point phonons, permittivity and Born charges with their ground state (2 atoms, 5×5×5 k-mesh, 6×6×6 k-mesh for the field's response in a reduced basis): 6 s on 4 vCPUs (Intel Xeon)"}, {"method": "PBEsol", "program": "our DFT code", "structure_from": "r²SCAN+rVV10", "calculation": "the electrons' response", "qualified_as": {"electronic permittivity": "on the structure from r²SCAN+rVV10", "refractive index": "on the structure from r²SCAN+rVV10, of the electrons alone, at long wavelengths; where the measurement's wavelength isn't given"}, "values": {"electronic permittivity": 2.59, "refractive index": 1.61}, "minus_measured": {"electronic permittivity": 0.25}, "vCPU_hours": 0.0089, "longest_run": "Our DFT code, PBEsol DFPT permittivity and Born charges with their ground state (2 atoms, 5×5×5 k-mesh, 6×6×6 k-mesh for the field's response in a reduced basis): 6 s on 4 vCPUs (Intel Xeon)"}, {"method": "revPBE", "program": "our DFT code", "structure_from": "revPBE", "calculation": "the dielectric response", "qualified_as": {"refractive index": "of the electrons alone, at long wavelengths; where the measurement's wavelength isn't given"}, "values": {"static permittivity": 6.74, "electronic permittivity": 2.32, "refractive index": 1.52}, "minus_measured": {"static permittivity": 2.23, "electronic permittivity": -0.02}, "vCPU_hours": 0.01, "longest_run": "Our DFT code, revPBE DFPT Γ-point phonons, permittivity and Born charges with their ground state (2 atoms, 5×5×5 k-mesh): 9 s on 4 vCPUs (Intel Xeon)"}, {"method": "RPBE", "program": "our DFT code", "structure_from": "RPBE", "calculation": "the dielectric response", "qualified_as": {"refractive index": "of the electrons alone, at long wavelengths; where the measurement's wavelength isn't given"}, "values": {"static permittivity": 6.79, "electronic permittivity": 2.3, "refractive index": 1.52}, "minus_measured": {"static permittivity": 2.28, "electronic permittivity": -0.04}, "vCPU_hours": 0.0044, "longest_run": "Our DFT code, RPBE DFPT Γ-point phonons, permittivity and Born charges with their ground state (2 atoms, 5×5×5 k-mesh): 4 s on 4 vCPUs (Intel Xeon)"}], "GGAs with dispersion forces": [{"method": "PBE+D3", "program": "our DFT code", "structure_from": "PBE+D3", "calculation": "the dielectric response", "qualified_as": {"refractive index": "of the electrons alone, at long wavelengths; where the measurement's wavelength isn't given"}, "values": {"static permittivity": 5.08, "electronic permittivity": 2.53, "refractive index": 1.59}, "minus_measured": {"static permittivity": 0.57, "electronic permittivity": 0.19}, "vCPU_hours": 0.01, "longest_run": "Our DFT code, PBE+D3 DFPT Γ-point phonons, permittivity and Born charges with their ground state (2 atoms, 5×5×5 k-mesh, 6×6×6 k-mesh for the field's response in a reduced basis): 9 s on 4 vCPUs (Intel Xeon)"}, {"method": "revPBE+D3", "program": "our DFT code", "structure_from": "revPBE+D3", "calculation": "the dielectric response", "qualified_as": {"refractive index": "of the electrons alone, at long wavelengths; where the measurement's wavelength isn't given"}, "values": {"static permittivity": 5.2, "electronic permittivity": 2.45, "refractive index": 1.56}, "minus_measured": {"static permittivity": 0.69, "electronic permittivity": 0.11}, "vCPU_hours": 0.011, "longest_run": "Our DFT code, revPBE+D3 DFPT Γ-point phonons, permittivity and Born charges with their ground state (2 atoms, 5×5×5 k-mesh, 6×6×6 k-mesh for the field's response in a reduced basis): 10 s on 4 vCPUs (Intel Xeon)"}], "meta-GGAs": [{"method": "r²SCAN", "program": "our DFT code", "structure_from": "r²SCAN+rVV10", "calculation": "the dielectric response", "qualified_as": {"refractive index": "of the electrons alone, at long wavelengths; where the measurement's wavelength isn't given"}, "values": {"electronic permittivity": 2.45, "refractive index": 1.56}, "minus_measured": {"electronic permittivity": 0.11}, "vCPU_hours": 0.037, "longest_run": "Our DFT code, r²SCAN DFPT permittivity and Born charges with their ground state (2 atoms, 5×5×5 k-mesh, 6×6×6 k-mesh for the field's response in a reduced basis): 17 s on 4 vCPUs (Intel Xeon)", "time_is_shared_with": ["r²SCAN+rVV10"]}, {"method": "r²SCAN", "program": "our DFT code", "structure_from": "r²SCAN", "calculation": "the dielectric response", "qualified_as": {"refractive index": "of the electrons alone, at long wavelengths; where the measurement's wavelength isn't given"}, "values": {"static permittivity": 4.8, "electronic permittivity": 2.41, "refractive index": 1.55}, "minus_measured": {"static permittivity": 0.29, "electronic permittivity": 0.07}, "vCPU_hours": 0.027, "longest_run": "Our DFT code, r²SCAN DFPT Γ-point phonons, permittivity and Born charges with their ground state (2 atoms, 5×5×5 k-mesh, 6×6×6 k-mesh for the field's response in a reduced basis): 24 s on 4 vCPUs (Intel Xeon)"}, {"method": "r²SCAN", "program": "our DFT code", "structure_from": "r²SCAN+D4", "calculation": "the dielectric response", "qualified_as": {"refractive index": "of the electrons alone, at long wavelengths; where the measurement's wavelength isn't given"}, "values": {"electronic permittivity": 2.42, "refractive index": 1.56}, "minus_measured": {"electronic permittivity": 0.08}, "vCPU_hours": 0.043, "longest_run": "Our DFT code, r²SCAN DFPT permittivity and Born charges with their ground state (2 atoms, 5×5×5 k-mesh, 6×6×6 k-mesh for the field's response in a reduced basis): 33 s on 4 vCPUs (Intel Xeon)", "time_is_shared_with": ["r²SCAN+D4"]}, {"method": "r²SCAN+D3", "program": "our DFT code", "structure_from": "r²SCAN+D3", "calculation": "the dielectric response", "qualified_as": {"refractive index": "of the electrons alone, at long wavelengths; where the measurement's wavelength isn't given"}, "values": {"static permittivity": 4.6, "electronic permittivity": 2.44, "refractive index": 1.56}, "minus_measured": {"static permittivity": 0.09, "electronic permittivity": 0.1}, "vCPU_hours": 0.021, "longest_run": "Our DFT code, r²SCAN+D3 DFPT Γ-point phonons, permittivity and Born charges with their ground state (2 atoms, 5×5×5 k-mesh, 6×6×6 k-mesh for the field's response in a reduced basis): 19 s on 4 vCPUs (Intel Xeon)"}, {"method": "r²SCAN+D4", "program": "our DFT code", "structure_from": "r²SCAN+D4", "calculation": "the dielectric response", "values": {"static permittivity": 4.7}, "minus_measured": {"static permittivity": 0.19}, "vCPU_hours": 0.043, "longest_run": "Our DFT code, r²SCAN DFPT permittivity and Born charges with their ground state (2 atoms, 5×5×5 k-mesh, 6×6×6 k-mesh for the field's response in a reduced basis): 33 s on 4 vCPUs (Intel Xeon)", "time_is_shared_with": ["r²SCAN"]}, {"method": "r²SCAN+rVV10", "program": "our DFT code", "structure_from": "r²SCAN+rVV10", "calculation": "the dielectric response", "values": {"static permittivity": 4.53}, "minus_measured": {"static permittivity": 0.02}, "vCPU_hours": 0.037, "longest_run": "Our DFT code, r²SCAN DFPT permittivity and Born charges with their ground state (2 atoms, 5×5×5 k-mesh, 6×6×6 k-mesh for the field's response in a reduced basis): 17 s on 4 vCPUs (Intel Xeon)", "time_is_shared_with": ["r²SCAN"]}, {"method": "r²SCAN+rVV10", "program": "VASP 6.6.1", "structure_from": "r²SCAN+rVV10", "calculation": "the dielectric response", "qualified_as": {"refractive index": "of the electrons alone, at long wavelengths; where the measurement's wavelength isn't given"}, "notes": ["VASP calculated the response to a field from finite fields, and the vibrations at Γ from displacements in r²SCAN+rVV10, for the crystal as our DFT code relaxed it."], "values": {"static permittivity": 4.48, "electronic permittivity": 2.46, "refractive index": 1.57}, "minus_measured": {"static permittivity": -0.03, "electronic permittivity": 0.12}}, {"method": "r²SCAN+rVV10 with independent particles and r²SCAN+rVV10's gap", "program": "our DFT code", "structure_from": "r²SCAN+rVV10", "calculation": "an absorption spectrum", "values": {"electronic permittivity": 2.66}, "minus_measured": {"electronic permittivity": 0.32}, "vCPU_hours": 0.016, "longest_run": "Our DFT code, r²SCAN+rVV10 single point with independent-particle optics (2 atoms, 6×6×6 k-mesh, 1 k-point for the optics, 8 empty bands): 8 s on 4 vCPUs (Intel Xeon)", "time_is_shared_with": ["r²SCAN+rVV10 with independent particles and r²SCAN+rVV10's gap, at 589 nm", "r²SCAN+rVV10 with independent particles and r²SCAN+rVV10's gap, at long wavelengths"]}, {"method": "r²SCAN+rVV10 with independent particles and r²SCAN+rVV10's gap, at 589 nm", "program": "our DFT code", "structure_from": "r²SCAN+rVV10", "calculation": "an absorption spectrum", "qualified_as": {"refractive index": "where the measurement's wavelength isn't given"}, "values": {"refractive index": 1.66}, "vCPU_hours": 0.016, "longest_run": "Our DFT code, r²SCAN+rVV10 single point with independent-particle optics (2 atoms, 6×6×6 k-mesh, 1 k-point for the optics, 8 empty bands): 8 s on 4 vCPUs (Intel Xeon)", "time_is_shared_with": ["r²SCAN+rVV10 with independent particles and r²SCAN+rVV10's gap", "r²SCAN+rVV10 with independent particles and r²SCAN+rVV10's gap, at long wavelengths"]}, {"method": "r²SCAN+rVV10 with independent particles and r²SCAN+rVV10's gap, at long wavelengths", "program": "our DFT code", "structure_from": "r²SCAN+rVV10", "calculation": "an absorption spectrum", "qualified_as": {"refractive index": "where the measurement's wavelength isn't given"}, "values": {"refractive index": 1.63}, "vCPU_hours": 0.016, "longest_run": "Our DFT code, r²SCAN+rVV10 single point with independent-particle optics (2 atoms, 6×6×6 k-mesh, 1 k-point for the optics, 8 empty bands): 8 s on 4 vCPUs (Intel Xeon)", "time_is_shared_with": ["r²SCAN+rVV10 with independent particles and r²SCAN+rVV10's gap", "r²SCAN+rVV10 with independent particles and r²SCAN+rVV10's gap, at 589 nm"]}], "hybrid functionals": [{"method": "B3LYP", "program": "our DFT code", "structure_from": "B3LYP", "calculation": "the dielectric response", "qualified_as": {"refractive index": "of the electrons alone, at long wavelengths; where the measurement's wavelength isn't given"}, "values": {"static permittivity": 5.48, "electronic permittivity": 2.32, "refractive index": 1.52}, "minus_measured": {"static permittivity": 0.97, "electronic permittivity": -0.02}, "vCPU_hours": 0.15, "longest_run": "Our DFT code, B3LYP DFPT Γ-point phonons with their ground state (2 atoms, 5×5×5 k-mesh): 14 s on 16 vCPUs (Intel Xeon)"}, {"method": "HSE06", "program": "our DFT code", "structure_from": "HSE06", "calculation": "the dielectric response", "qualified_as": {"refractive index": "of the electrons alone, at long wavelengths; where the measurement's wavelength isn't given"}, "values": {"static permittivity": 5.33, "electronic permittivity": 2.36, "refractive index": 1.54}, "minus_measured": {"static permittivity": 0.82, "electronic permittivity": 0.02}, "vCPU_hours": 0.38, "longest_run": "Our DFT code, HSE06 DFPT Γ-point phonons with their ground state (2 atoms, 5×5×5 k-mesh): 61 s on 16 vCPUs (Intel Xeon)"}, {"method": "HSE06", "program": "our DFT code", "structure_from": "r²SCAN+rVV10", "calculation": "the electrons' response", "qualified_as": {"electronic permittivity": "on the structure from r²SCAN+rVV10", "refractive index": "on the structure from r²SCAN+rVV10, of the electrons alone, at long wavelengths; where the measurement's wavelength isn't given"}, "values": {"electronic permittivity": 2.42, "refractive index": 1.56}, "minus_measured": {"electronic permittivity": 0.08}, "vCPU_hours": 0.12, "longest_run": "Our DFT code, HSE06 DFPT permittivity and Born charges with their ground state (2 atoms, 3×3×3 k-mesh, 4×4×4 k-mesh for the field's response in a reduced basis, 3×3×3 k-mesh for the exact exchange in that response): 26 s on 16 vCPUs (Intel Xeon)"}, {"method": "HSE06+D3", "program": "our DFT code", "structure_from": "HSE06+D3", "calculation": "the dielectric response", "qualified_as": {"refractive index": "of the electrons alone, at long wavelengths; where the measurement's wavelength isn't given"}, "values": {"static permittivity": 4.62, "electronic permittivity": 2.46, "refractive index": 1.57}, "minus_measured": {"static permittivity": 0.11, "electronic permittivity": 0.12}, "vCPU_hours": 0.22, "longest_run": "Our DFT code, HSE06 DFPT permittivity and Born charges with their ground state (2 atoms, 3×3×3 k-mesh, 4×4×4 k-mesh for the field's response in a reduced basis, 3×3×3 k-mesh for the exact exchange in that response): 32 s on 16 vCPUs (Intel Xeon)"}, {"method": "HSEsol", "program": "our DFT code", "structure_from": "HSEsol", "calculation": "the dielectric response", "qualified_as": {"refractive index": "of the electrons alone, at long wavelengths; where the measurement's wavelength isn't given"}, "values": {"static permittivity": 5.04, "electronic permittivity": 2.45, "refractive index": 1.56}, "minus_measured": {"static permittivity": 0.53, "electronic permittivity": 0.11}, "vCPU_hours": 0.2, "longest_run": "Our DFT code, HSEsol DFPT Γ-point phonons with their ground state (2 atoms, 5×5×5 k-mesh): 22 s on 16 vCPUs (Intel Xeon)"}, {"method": "PBE0", "program": "our DFT code", "structure_from": "PBE0", "calculation": "the dielectric response", "qualified_as": {"refractive index": "of the electrons alone, at long wavelengths; where the measurement's wavelength isn't given"}, "values": {"static permittivity": 5.32, "electronic permittivity": 2.36, "refractive index": 1.54}, "minus_measured": {"static permittivity": 0.81, "electronic permittivity": 0.02}, "vCPU_hours": 0.16, "longest_run": "Our DFT code, PBE0 DFPT Γ-point phonons with their ground state (2 atoms, 5×5×5 k-mesh): 17 s on 16 vCPUs (Intel Xeon)"}, {"method": "r²SCAN+rVV10 with independent particles and HSE06's gap", "program": "our DFT code", "structure_from": "r²SCAN+rVV10", "calculation": "an absorption spectrum", "values": {"electronic permittivity": 2.56}, "minus_measured": {"electronic permittivity": 0.22}, "vCPU_hours": 0.034, "longest_run": "Our DFT code, r²SCAN+rVV10 single point with independent-particle optics (2 atoms, 6×6×6 k-mesh, 15 empty bands): 15 s on 4 vCPUs (Intel Xeon)", "time_is_shared_with": ["r²SCAN+rVV10 with independent particles and HSE06's gap, at 589 nm", "r²SCAN+rVV10 with independent particles and HSE06's gap, at long wavelengths"]}, {"method": "r²SCAN+rVV10 with independent particles and HSE06's gap, at 589 nm", "program": "our DFT code", "structure_from": "r²SCAN+rVV10", "calculation": "an absorption spectrum", "qualified_as": {"refractive index": "where the measurement's wavelength isn't given"}, "values": {"refractive index": 1.62}, "vCPU_hours": 0.034, "longest_run": "Our DFT code, r²SCAN+rVV10 single point with independent-particle optics (2 atoms, 6×6×6 k-mesh, 15 empty bands): 15 s on 4 vCPUs (Intel Xeon)", "time_is_shared_with": ["r²SCAN+rVV10 with independent particles and HSE06's gap", "r²SCAN+rVV10 with independent particles and HSE06's gap, at long wavelengths"]}, {"method": "r²SCAN+rVV10 with independent particles and HSE06's gap, at long wavelengths", "program": "our DFT code", "structure_from": "r²SCAN+rVV10", "calculation": "an absorption spectrum", "qualified_as": {"refractive index": "where the measurement's wavelength isn't given"}, "values": {"refractive index": 1.6}, "vCPU_hours": 0.034, "longest_run": "Our DFT code, r²SCAN+rVV10 single point with independent-particle optics (2 atoms, 6×6×6 k-mesh, 15 empty bands): 15 s on 4 vCPUs (Intel Xeon)", "time_is_shared_with": ["r²SCAN+rVV10 with independent particles and HSE06's gap", "r²SCAN+rVV10 with independent particles and HSE06's gap, at 589 nm"]}, {"method": "r²SCAN0", "program": "our DFT code", "structure_from": "r²SCAN0", "calculation": "the dielectric response", "qualified_as": {"refractive index": "of the electrons alone, at long wavelengths; where the measurement's wavelength isn't given"}, "values": {"static permittivity": 4.72, "electronic permittivity": 2.34, "refractive index": 1.53}, "minus_measured": {"static permittivity": 0.21, "electronic permittivity": 0.0}, "vCPU_hours": 0.16, "longest_run": "Our DFT code, r²SCAN0 DFPT Γ-point phonons with their ground state (2 atoms, 5×5×5 k-mesh): 19 s on 16 vCPUs (Intel Xeon)"}, {"method": "r²SCANh", "program": "our DFT code", "structure_from": "r²SCANh", "calculation": "the dielectric response", "qualified_as": {"refractive index": "of the electrons alone, at long wavelengths; where the measurement's wavelength isn't given"}, "values": {"static permittivity": 4.78, "electronic permittivity": 2.38, "refractive index": 1.54}, "minus_measured": {"static permittivity": 0.27, "electronic permittivity": 0.04}, "vCPU_hours": 0.19, "longest_run": "Our DFT code, r²SCANh DFPT Γ-point phonons with their ground state (2 atoms, 5×5×5 k-mesh): 22 s on 16 vCPUs (Intel Xeon)"}], "GW and the Bethe–Salpeter equation": [{"method": "r²SCAN+rVV10 with independent particles and G₀W₀'s gap", "program": "our DFT code", "structure_from": "r²SCAN+rVV10", "calculation": "an absorption spectrum", "values": {"electronic permittivity": 2.33}, "minus_measured": {"electronic permittivity": -0.01}, "vCPU_hours": 0.58, "longest_run": "Our DFT code, G₀W₀@r²SCAN quasiparticle energies with their ground state (2 atoms, 2×2×2 k-mesh, 1,471 bands, 400 eV screening cutoff): 7.5 min on 4 vCPUs (Intel Xeon)", "time_is_shared_with": ["r²SCAN+rVV10 with independent particles and G₀W₀'s gap, at 589 nm", "r²SCAN+rVV10 with independent particles and G₀W₀'s gap, at long wavelengths"]}, {"method": "r²SCAN+rVV10 with independent particles and G₀W₀'s gap, at 589 nm", "program": "our DFT code", "structure_from": "r²SCAN+rVV10", "calculation": "an absorption spectrum", "qualified_as": {"refractive index": "where the measurement's wavelength isn't given"}, "notes": ["A shift to G₀W₀'s gap, with no excitons to draw the absorption back down, tends to make the index and its dispersion too low, most where the gap is wide."], "values": {"refractive index": 1.54}, "vCPU_hours": 0.58, "longest_run": "Our DFT code, G₀W₀@r²SCAN quasiparticle energies with their ground state (2 atoms, 2×2×2 k-mesh, 1,471 bands, 400 eV screening cutoff): 7.5 min on 4 vCPUs (Intel Xeon)", "time_is_shared_with": ["r²SCAN+rVV10 with independent particles and G₀W₀'s gap", "r²SCAN+rVV10 with independent particles and G₀W₀'s gap, at long wavelengths"]}, {"method": "r²SCAN+rVV10 with independent particles and G₀W₀'s gap, at long wavelengths", "program": "our DFT code", "structure_from": "r²SCAN+rVV10", "calculation": "an absorption spectrum", "qualified_as": {"refractive index": "where the measurement's wavelength isn't given"}, "notes": ["A shift to G₀W₀'s gap, with no excitons to draw the absorption back down, tends to make the index and its dispersion too low, most where the gap is wide."], "values": {"refractive index": 1.53}, "vCPU_hours": 0.58, "longest_run": "Our DFT code, G₀W₀@r²SCAN quasiparticle energies with their ground state (2 atoms, 2×2×2 k-mesh, 1,471 bands, 400 eV screening cutoff): 7.5 min on 4 vCPUs (Intel Xeon)", "time_is_shared_with": ["r²SCAN+rVV10 with independent particles and G₀W₀'s gap", "r²SCAN+rVV10 with independent particles and G₀W₀'s gap, at 589 nm"]}]}}